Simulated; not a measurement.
{"formula": "YMg", "space_group": "Pm-3m", "property": "cell", "units": {"volume": "Å³ per atom", "a": "Å"}, "notes": ["The measured volume is a single paper's, mostly at room temperature, and other papers' can differ from it by 1 or 2%.", "A calculated cell leaves out zero-point and thermal expansion, unless its method names them.", "The starting structure is a measured one from the Crystallography Open Database, with 2 atoms in the primitive cell.", "A method without structure_from relaxed the crystal itself. Its time sums all of its runs on this crystal, with any search of magnetic orders. A method with structure_from starts from that ground state, whose runs its time leaves out, and so does one with relaxed_again_from, which then relaxes the crystal by its own method. Runs on elements and free atoms, which many crystals share, are mostly left out too. Machines differ, so like runs' times can differ severalfold. K-points are counted before symmetry."], "measured": [{"quantity": "volume", "value": 27.37, "conditions": "at an unlisted temperature", "source": "Zanicchi et al., Journal of the Less-Common Metals 142, L31, 1988; COD 1539461"}, {"quantity": "a", "value": 3.797, "conditions": "at an unlisted temperature", "source": "Zanicchi et al., Journal of the Less-Common Metals 142, L31, 1988; COD 1539461"}], "calculated": {"the local density approximation": [{"method": "LDA", "program": "our DFT code", "values": {"volume": 25.42, "a": 3.705}, "minus_measured": {"volume": -1.95, "a": -0.092}, "volume_above_measured_percent": -7.1, "vCPU_hours": 0.031, "longest_run": "Our DFT code, LDA relaxation (2 atoms, 4,394 k-points, 3 steps): 5 s on 4 vCPUs (AMD EPYC)"}], "GGAs": [{"method": "BLYP", "program": "our DFT code", "values": {"volume": 28.04, "a": 3.828}, "minus_measured": {"volume": 0.67, "a": 0.031}, "volume_above_measured_percent": 2.4, "vCPU_hours": 0.039, "longest_run": "Our DFT code, BLYP single point (4 atoms, 512 k-points, spin-polarised, light settings): 6 s on 4 vCPUs (AMD EPYC)"}, {"method": "PBE", "program": "our DFT code", "values": {"volume": 27.5, "a": 3.803}, "minus_measured": {"volume": 0.13, "a": 0.006}, "volume_above_measured_percent": 0.5, "vCPU_hours": 0.044, "longest_run": "Our DFT code, PBE relaxation (2 atoms, 4,000 k-points, 4 steps): 5 s on 4 vCPUs (AMD EPYC)"}, {"method": "PBEsol", "program": "our DFT code", "values": {"volume": 26.55, "a": 3.759}, "minus_measured": {"volume": -0.82, "a": -0.038}, "volume_above_measured_percent": -3.0, "vCPU_hours": 0.043, "longest_run": "Our DFT code, PBEsol relaxation (2 atoms, 4,000 k-points, 4 steps): 5 s on 4 vCPUs (AMD EPYC)"}, {"method": "revPBE", "program": "our DFT code", "values": {"volume": 28.25, "a": 3.837}, "minus_measured": {"volume": 0.88, "a": 0.04}, "volume_above_measured_percent": 3.2, "vCPU_hours": 0.039, "longest_run": "Our DFT code, revPBE relaxation (2 atoms, 3,456 k-points, 3 steps): 5 s on 4 vCPUs (AMD EPYC)"}, {"method": "RPBE", "program": "our DFT code", "values": {"volume": 28.48, "a": 3.848}, "minus_measured": {"volume": 1.11, "a": 0.051}, "volume_above_measured_percent": 4.1, "vCPU_hours": 0.032, "longest_run": "Our DFT code, RPBE relaxation (2 atoms, 13×13×13 k-mesh, 4 steps): 4 s on 4 vCPUs (AMD EPYC)"}], "GGAs with dispersion forces": [{"method": "BEEF-vdW", "program": "VASP 6.6.1", "values": {"volume": 27.52, "a": 3.804}, "minus_measured": {"volume": 0.15, "a": 0.007}, "volume_above_measured_percent": 0.6}, {"method": "optB86b-vdW", "program": "VASP 6.6.1", "values": {"volume": 26.88, "a": 3.774}, "minus_measured": {"volume": -0.49, "a": -0.023}, "volume_above_measured_percent": -1.8}, {"method": "PBE+D3", "program": "our DFT code", "values": {"volume": 26.29, "a": 3.747}, "minus_measured": {"volume": -1.08, "a": -0.05}, "volume_above_measured_percent": -3.9, "vCPU_hours": 0.037, "longest_run": "Our DFT code, PBE+D3 relaxation (2 atoms, 13×13×13 k-mesh, 4 steps): 4 s on 4 vCPUs (AMD EPYC)"}, {"method": "rev-vdW-DF2", "program": "VASP 6.6.1", "values": {"volume": 26.92, "a": 3.776}, "minus_measured": {"volume": -0.45, "a": -0.021}, "volume_above_measured_percent": -1.6}, {"method": "revPBE+D3", "program": "our DFT code", "values": {"volume": 26.02, "a": 3.733}, "minus_measured": {"volume": -1.35, "a": -0.064}, "volume_above_measured_percent": -4.9, "vCPU_hours": 0.037, "longest_run": "Our DFT code, revPBE+D3 single point (4 atoms, 512 k-points, spin-polarised, light settings): 5 s on 4 vCPUs (AMD EPYC)"}, {"method": "rVV10", "program": "VASP 6.6.1", "values": {"volume": 27.18, "a": 3.788}, "minus_measured": {"volume": -0.19, "a": -0.009}, "volume_above_measured_percent": -0.7}, {"method": "vdW-DF-cx", "program": "VASP 6.6.1", "values": {"volume": 26.83, "a": 3.772}, "minus_measured": {"volume": -0.54, "a": -0.025}, "volume_above_measured_percent": -2.0}, {"method": "vdW-DF2", "program": "VASP 6.6.1", "values": {"volume": 27.92, "a": 3.822}, "minus_measured": {"volume": 0.55, "a": 0.025}, "volume_above_measured_percent": 2.0}, {"method": "vdW-DF3-opt2", "program": "VASP 6.6.1", "values": {"volume": 26.76, "a": 3.769}, "minus_measured": {"volume": -0.61, "a": -0.028}, "volume_above_measured_percent": -2.2}], "meta-GGAs": [{"method": "LAK", "program": "VASP 6.6.1", "values": {"volume": 28.36, "a": 3.842}, "minus_measured": {"volume": 0.99, "a": 0.045}, "volume_above_measured_percent": 3.6}, {"method": "MS2", "program": "VASP 6.6.1", "values": {"volume": 27.15, "a": 3.787}, "minus_measured": {"volume": -0.22, "a": -0.01}, "volume_above_measured_percent": -0.8}, {"method": "revTPSS", "program": "VASP 6.6.1", "values": {"volume": 27.08, "a": 3.784}, "minus_measured": {"volume": -0.29, "a": -0.013}, "volume_above_measured_percent": -1.0}, {"method": "r²SCAN", "program": "our DFT code", "values": {"volume": 27.76, "a": 3.815}, "minus_measured": {"volume": 0.39, "a": 0.018}, "volume_above_measured_percent": 1.4, "vCPU_hours": 0.046, "longest_run": "Our DFT code, r²SCAN relaxation (2 atoms, 4,000 k-points, 4 steps): 5 s on 4 vCPUs (AMD EPYC)"}, {"method": "r²SCAN", "program": "VASP 6.6.1", "values": {"volume": 27.72, "a": 3.813}, "minus_measured": {"volume": 0.35, "a": 0.016}, "volume_above_measured_percent": 1.3}, {"method": "r²SCAN+D3", "program": "our DFT code", "values": {"volume": 27.2, "a": 3.789}, "minus_measured": {"volume": -0.17, "a": -0.008}, "volume_above_measured_percent": -0.6, "vCPU_hours": 0.078, "longest_run": "Our DFT code, r²SCAN+D3 single point (4 atoms, 512 k-points, spin-polarised, light settings): 17 s on 4 vCPUs (AMD EPYC)"}, {"method": "r²SCAN+D4", "program": "our DFT code", "values": {"volume": 27.53, "a": 3.804}, "minus_measured": {"volume": 0.16, "a": 0.007}, "volume_above_measured_percent": 0.6, "vCPU_hours": 0.083, "longest_run": "Our DFT code, r²SCAN+D4 single point (4 atoms, 512 k-points, spin-polarised, light settings): 19 s on 4 vCPUs (AMD EPYC)"}, {"method": "r²SCAN+rVV10", "program": "our DFT code", "values": {"volume": 27.52, "a": 3.804}, "minus_measured": {"volume": 0.15, "a": 0.007}, "volume_above_measured_percent": 0.6, "vCPU_hours": 0.048, "longest_run": "Our DFT code, r²SCAN+rVV10 single point (4 atoms, 512 k-points, spin-polarised, light settings): 5 s on 4 vCPUs (AMD EPYC)"}, {"method": "SCAN", "program": "VASP 6.6.1", "values": {"volume": 27.48, "a": 3.802}, "minus_measured": {"volume": 0.11, "a": 0.005}, "volume_above_measured_percent": 0.4}], "hybrid functionals": [{"method": "B3LYP", "program": "our DFT code", "values": {"volume": 27.97, "a": 3.825}, "minus_measured": {"volume": 0.6, "a": 0.028}, "volume_above_measured_percent": 2.2, "vCPU_hours": 0.19, "longest_run": "Our DFT code, B3LYP relaxation (2 atoms, 864 k-points, 3 steps): 32 s on 16 vCPUs (AMD EPYC)"}, {"method": "HSE06", "program": "our DFT code", "values": {"volume": 27.76, "a": 3.815}, "minus_measured": {"volume": 0.39, "a": 0.018}, "volume_above_measured_percent": 1.4, "vCPU_hours": 0.21, "longest_run": "Our DFT code, HSE06 relaxation (2 atoms, 864 k-points, 2 steps): 37 s on 16 vCPUs (Intel Xeon)"}, {"method": "HSE06+D3", "program": "our DFT code", "values": {"volume": 26.12, "a": 3.738}, "minus_measured": {"volume": -1.25, "a": -0.059}, "volume_above_measured_percent": -4.6, "vCPU_hours": 0.33, "longest_run": "Our DFT code, HSE06+D3 relaxation (2 atoms, 864 k-points, 3 steps): 48 s on 16 vCPUs (Intel Xeon)"}, {"method": "HSEsol", "program": "our DFT code", "values": {"volume": 27.1, "a": 3.784}, "minus_measured": {"volume": -0.27, "a": -0.013}, "volume_above_measured_percent": -1.0, "vCPU_hours": 0.29, "longest_run": "Our DFT code, HSEsol relaxation (2 atoms, 864 k-points, 3 steps): 54 s on 16 vCPUs (Intel Xeon)"}, {"method": "PBE0", "program": "our DFT code", "values": {"volume": 27.76, "a": 3.815}, "minus_measured": {"volume": 0.39, "a": 0.018}, "volume_above_measured_percent": 1.4, "vCPU_hours": 0.23, "longest_run": "Our DFT code, PBE0 relaxation (2 atoms, 864 k-points, 2 steps): 40 s on 16 vCPUs (Intel Xeon)"}, {"method": "r²SCAN0", "program": "our DFT code", "values": {"volume": 27.94, "a": 3.823}, "minus_measured": {"volume": 0.57, "a": 0.026}, "volume_above_measured_percent": 2.1, "vCPU_hours": 0.3, "longest_run": "Our DFT code, r²SCAN0 relaxation (2 atoms, 864 k-points, 3 steps): 56 s on 16 vCPUs (Intel Xeon)"}, {"method": "r²SCANh", "program": "our DFT code", "values": {"volume": 27.87, "a": 3.82}, "minus_measured": {"volume": 0.5, "a": 0.023}, "volume_above_measured_percent": 1.8, "vCPU_hours": 0.18, "longest_run": "Our DFT code, r²SCANh relaxation (2 atoms, 864 k-points, 3 steps): 29 s on 16 vCPUs (AMD EPYC)"}]}, "without_a_value": [{"methods": ["AM05 in VASP"], "why": "Our set-up doesn't run it."}, {"methods": ["optB88-vdW in VASP"], "why": "Our set-up doesn't run it."}, {"methods": ["OFR2 in VASP"], "why": "Our set-up doesn't run it."}]}